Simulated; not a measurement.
{"formula": "Cs2AgVS4", "space_group": "Fddd", "property": "cell", "units": {"volume": "Å³ per atom", "a": "Å", "b": "Å", "c": "Å"}, "notes": ["The measured volume is a single paper's, mostly at room temperature, and other papers' can differ from it by 1 or 2%.", "A calculated cell leaves out zero-point and thermal expansion, unless its method names them.", "The starting structure is a measured one from the Crystallography Open Database, with 16 atoms in the primitive cell.", "The ground states with a U are in PBE+U (U = 2.4 eV on V).", "A method without structure_from relaxed the crystal itself. Its time sums all of its runs on this crystal, with any search of magnetic orders. A method with structure_from starts from that ground state, whose runs its time leaves out, and so does one with relaxed_again_from, which then relaxes the crystal by its own method. Runs on elements and free atoms, which many crystals share, are mostly left out too. Machines differ, so like runs' times can differ severalfold. K-points are counted before symmetry."], "measured": [{"quantity": "volume", "value": 30.87, "conditions": "at an unlisted temperature", "source": "Tillinski et al., Zeitschrift für anorganische und allgemeine Chemie, 1998; COD 1509287"}, {"quantity": "a", "value": 5.846, "conditions": "at an unlisted temperature", "source": "Tillinski et al., Zeitschrift für anorganische und allgemeine Chemie, 1998; COD 1509287"}, {"quantity": "b", "value": 13.943, "conditions": "at an unlisted temperature", "source": "Tillinski et al., Zeitschrift für anorganische und allgemeine Chemie, 1998; COD 1509287"}, {"quantity": "c", "value": 24.241, "conditions": "at an unlisted temperature", "source": "Tillinski et al., Zeitschrift für anorganische und allgemeine Chemie, 1998; COD 1509287"}], "calculated": {"the local density approximation": [{"method": "LDA", "program": "our DFT code", "values": {"volume": 27.96, "a": 5.631, "b": 13.669, "c": 23.246}, "minus_measured": {"volume": -2.91, "a": -0.215, "b": -0.274, "c": -0.995}, "volume_above_measured_percent": -9.4, "vCPU_hours": 0.12, "longest_run": "Our DFT code, LDA relaxation (16 atoms, 20 k-points, 6 steps): 26 s on 4 vCPUs (AMD EPYC)"}], "GGAs": [{"method": "AM05", "program": "VASP 6.6.1", "values": {"volume": 31.47, "a": 5.746, "b": 14.24, "c": 24.613}, "minus_measured": {"volume": 0.6, "a": -0.1, "b": 0.297, "c": 0.372}, "volume_above_measured_percent": 1.9}, {"method": "BLYP", "program": "our DFT code", "values": {"volume": 35.86, "a": 6.033, "b": 14.815, "c": 25.674}, "minus_measured": {"volume": 4.99, "a": 0.187, "b": 0.872, "c": 1.433}, "volume_above_measured_percent": 16.1, "vCPU_hours": 0.23, "longest_run": "Our DFT code, BLYP relaxation (16 atoms, 20 k-points, 5 steps): 32 s on 4 vCPUs (AMD EPYC)"}, {"method": "PBE", "program": "VASP 6.6.1", "values": {"volume": 32.74, "a": 5.858, "b": 14.371, "c": 24.885}, "minus_measured": {"volume": 1.87, "a": 0.012, "b": 0.428, "c": 0.644}, "volume_above_measured_percent": 6.0}, {"method": "PBE", "program": "our DFT code", "values": {"volume": 32.76, "a": 5.861, "b": 14.379, "c": 24.881}, "minus_measured": {"volume": 1.89, "a": 0.015, "b": 0.436, "c": 0.64}, "volume_above_measured_percent": 6.1, "vCPU_hours": 0.17, "longest_run": "Our DFT code, PBE single point (16 atoms, 80 k-points): 24 s on 4 vCPUs (AMD EPYC)"}, {"method": "PBEsol", "program": "our DFT code", "values": {"volume": 29.88, "a": 5.72, "b": 13.947, "c": 23.974}, "minus_measured": {"volume": -0.99, "a": -0.126, "b": 0.004, "c": -0.267}, "volume_above_measured_percent": -3.2, "vCPU_hours": 0.17, "longest_run": "Our DFT code, PBEsol single point (16 atoms, 80 k-points): 22 s on 4 vCPUs (AMD EPYC)"}, {"method": "PBEsol", "program": "VASP 6.6.1", "values": {"volume": 29.89, "a": 5.721, "b": 13.948, "c": 23.972}, "minus_measured": {"volume": -0.98, "a": -0.125, "b": 0.005, "c": -0.269}, "volume_above_measured_percent": -3.2}, {"method": "revPBE", "program": "our DFT code", "values": {"volume": 35.46, "a": 5.953, "b": 14.802, "c": 25.759}, "minus_measured": {"volume": 4.59, "a": 0.107, "b": 0.859, "c": 1.518}, "volume_above_measured_percent": 14.9, "vCPU_hours": 0.31, "longest_run": "Our DFT code, revPBE single point with band energies (16 atoms, 20 k-points, bands at 40 k-points): 45 s on 4 vCPUs (AMD EPYC)"}, {"method": "RPBE", "program": "our DFT code", "values": {"volume": 36.14, "a": 5.984, "b": 14.902, "c": 25.939}, "minus_measured": {"volume": 5.27, "a": 0.138, "b": 0.959, "c": 1.698}, "volume_above_measured_percent": 17.1, "vCPU_hours": 0.22, "longest_run": "Our DFT code, RPBE single point with band energies (16 atoms, 20 k-points, bands at 29 k-points): 45 s on 4 vCPUs (AMD EPYC)"}], "GGAs with dispersion forces": [{"method": "BEEF-vdW", "program": "VASP 6.6.1", "values": {"volume": 33.5, "a": 5.952, "b": 14.433, "c": 24.962}, "minus_measured": {"volume": 2.63, "a": 0.106, "b": 0.49, "c": 0.721}, "volume_above_measured_percent": 8.5}, {"method": "optB86b-vdW", "program": "VASP 6.6.1", "values": {"volume": 30.1, "a": 5.792, "b": 13.898, "c": 23.926}, "minus_measured": {"volume": -0.77, "a": -0.054, "b": -0.045, "c": -0.315}, "volume_above_measured_percent": -2.5}, {"method": "optB88-vdW", "program": "VASP 6.6.1", "values": {"volume": 30.54, "a": 5.84, "b": 13.949, "c": 23.994}, "minus_measured": {"volume": -0.33, "a": -0.006, "b": 0.006, "c": -0.247}, "volume_above_measured_percent": -1.1}, {"method": "PBE+D3", "program": "our DFT code", "values": {"volume": 30.31, "a": 5.781, "b": 13.976, "c": 24.01}, "minus_measured": {"volume": -0.56, "a": -0.065, "b": 0.033, "c": -0.231}, "volume_above_measured_percent": -1.8, "vCPU_hours": 0.16, "longest_run": "Our DFT code, PBE+D3 single point with band energies (16 atoms, 20 k-points, bands at 35 k-points): 29 s on 4 vCPUs (AMD EPYC)"}, {"method": "rev-vdW-DF2", "program": "VASP 6.6.1", "values": {"volume": 30.32, "a": 5.801, "b": 13.948, "c": 23.984}, "minus_measured": {"volume": -0.55, "a": -0.045, "b": 0.005, "c": -0.257}, "volume_above_measured_percent": -1.8}, {"method": "revPBE+D3", "program": "our DFT code", "values": {"volume": 30.59, "a": 5.784, "b": 14.064, "c": 24.065}, "minus_measured": {"volume": -0.28, "a": -0.062, "b": 0.121, "c": -0.176}, "volume_above_measured_percent": -0.9, "vCPU_hours": 0.2, "longest_run": "Our DFT code, revPBE+D3 single point with band energies (16 atoms, 20 k-points, bands at 35 k-points): 39 s on 4 vCPUs (AMD EPYC)"}, {"method": "rVV10", "program": "VASP 6.6.1", "values": {"volume": 30.66, "a": 5.873, "b": 13.961, "c": 23.93}, "minus_measured": {"volume": -0.21, "a": 0.027, "b": 0.018, "c": -0.311}, "volume_above_measured_percent": -0.7}, {"method": "vdW-DF-cx", "program": "VASP 6.6.1", "values": {"volume": 29.83, "a": 5.759, "b": 13.864, "c": 23.913}, "minus_measured": {"volume": -1.04, "a": -0.087, "b": -0.079, "c": -0.328}, "volume_above_measured_percent": -3.4}, {"method": "vdW-DF2", "program": "VASP 6.6.1", "values": {"volume": 33.71, "a": 6.083, "b": 14.328, "c": 24.752}, "minus_measured": {"volume": 2.84, "a": 0.237, "b": 0.385, "c": 0.511}, "volume_above_measured_percent": 9.2}, {"method": "vdW-DF3-opt2", "program": "VASP 6.6.1", "values": {"volume": 29.92, "a": 5.782, "b": 13.894, "c": 23.835}, "minus_measured": {"volume": -0.95, "a": -0.064, "b": -0.049, "c": -0.406}, "volume_above_measured_percent": -3.1}], "meta-GGAs": [{"method": "LAK", "program": "VASP 6.6.1", "values": {"volume": 32.33, "a": 5.989, "b": 14.193, "c": 24.345}, "minus_measured": {"volume": 1.46, "a": 0.143, "b": 0.25, "c": 0.104}, "volume_above_measured_percent": 4.7}, {"method": "MS2", "program": "VASP 6.6.1", "values": {"volume": 31.57, "a": 5.804, "b": 14.186, "c": 24.534}, "minus_measured": {"volume": 0.7, "a": -0.042, "b": 0.243, "c": 0.293}, "volume_above_measured_percent": 2.2}, {"method": "revTPSS", "program": "VASP 6.6.1", "values": {"volume": 31.73, "a": 5.797, "b": 14.226, "c": 24.63}, "minus_measured": {"volume": 0.86, "a": -0.049, "b": 0.283, "c": 0.389}, "volume_above_measured_percent": 2.8}, {"method": "r²SCAN", "program": "our DFT code", "values": {"volume": 31.64, "a": 5.847, "b": 14.142, "c": 24.488}, "minus_measured": {"volume": 0.77, "a": 0.001, "b": 0.199, "c": 0.247}, "volume_above_measured_percent": 2.5, "vCPU_hours": 0.18, "longest_run": "Our DFT code, r²SCAN single point (16 atoms, 80 k-points): 26 s on 4 vCPUs (AMD EPYC)"}, {"method": "r²SCAN", "program": "VASP 6.6.1", "values": {"volume": 31.62, "a": 5.845, "b": 14.144, "c": 24.481}, "minus_measured": {"volume": 0.75, "a": -0.001, "b": 0.201, "c": 0.24}, "volume_above_measured_percent": 2.4}, {"method": "r²SCAN", "program": "ABINIT 10.8.3", "values": {"volume": 31.84, "a": 5.85, "b": 14.186, "c": 24.556}, "minus_measured": {"volume": 0.97, "a": 0.004, "b": 0.243, "c": 0.315}, "volume_above_measured_percent": 3.1}, {"method": "r²SCAN+D3", "program": "our DFT code", "values": {"volume": 30.51, "a": 5.814, "b": 13.97, "c": 24.039}, "minus_measured": {"volume": -0.36, "a": -0.032, "b": 0.027, "c": -0.202}, "volume_above_measured_percent": -1.2, "vCPU_hours": 0.2, "longest_run": "Our DFT code, r²SCAN+D3 relaxation (16 atoms, 20 k-points, 6 steps): 32 s on 4 vCPUs (AMD EPYC)"}, {"method": "r²SCAN+D4", "program": "our DFT code", "values": {"volume": 30.93, "a": 5.828, "b": 14.034, "c": 24.207}, "minus_measured": {"volume": 0.06, "a": -0.018, "b": 0.091, "c": -0.034}, "volume_above_measured_percent": 0.2, "vCPU_hours": 0.2, "longest_run": "Our DFT code, r²SCAN+D4 relaxation (16 atoms, 20 k-points, 6 steps): 31 s on 4 vCPUs (AMD EPYC)"}, {"method": "r²SCAN+rVV10", "program": "our DFT code", "values": {"volume": 30.31, "a": 5.812, "b": 13.916, "c": 23.981}, "minus_measured": {"volume": -0.56, "a": -0.034, "b": -0.027, "c": -0.26}, "volume_above_measured_percent": -1.8, "vCPU_hours": 0.22, "longest_run": "Our DFT code, r²SCAN+rVV10 single point (16 atoms, 20 k-points, spin-polarised): 25 s on 4 vCPUs (AMD EPYC)"}, {"method": "r²SCAN-L", "program": "VASP 6.6.1", "values": {"volume": 31.34, "a": 5.874, "b": 14.057, "c": 24.293}, "minus_measured": {"volume": 0.47, "a": 0.028, "b": 0.114, "c": 0.052}, "volume_above_measured_percent": 1.5}, {"method": "SCAN", "program": "VASP 6.6.1", "values": {"volume": 31.2, "a": 5.81, "b": 14.093, "c": 24.39}, "minus_measured": {"volume": 0.33, "a": -0.036, "b": 0.15, "c": 0.149}, "volume_above_measured_percent": 1.1}], "functionals with a Hubbard U": [{"method": "PBE+U", "program": "our DFT code", "values": {"volume": 32.86, "a": 5.888, "b": 14.369, "c": 24.86}, "minus_measured": {"volume": 1.99, "a": 0.042, "b": 0.426, "c": 0.619}, "volume_above_measured_percent": 6.4, "vCPU_hours": 0.25, "longest_run": "Our DFT code, PBE+U single point (16 atoms, 80 k-points): 28 s on 4 vCPUs (AMD EPYC)"}], "hybrid functionals": [{"method": "B3LYP", "program": "our DFT code", "values": {"volume": 34.75, "a": 6.028, "b": 14.61, "c": 25.251}, "minus_measured": {"volume": 3.88, "a": 0.182, "b": 0.667, "c": 1.01}, "volume_above_measured_percent": 12.5, "vCPU_hours": 1.1, "longest_run": "Our DFT code, B3LYP relaxation (16 atoms, 15 k-points, 6 steps): 50 s on 16 vCPUs (AMD EPYC)"}, {"method": "HSE06", "program": "our DFT code", "values": {"volume": 32.29, "a": 5.886, "b": 14.241, "c": 24.65}, "minus_measured": {"volume": 1.42, "a": 0.04, "b": 0.298, "c": 0.409}, "volume_above_measured_percent": 4.6, "vCPU_hours": 0.57, "longest_run": "Our DFT code, HSE06 relaxation (16 atoms, 15 k-points, 4 steps): 44 s on 16 vCPUs (AMD EPYC)"}, {"method": "HSE06+D3", "program": "our DFT code", "values": {"volume": 29.1, "a": 5.771, "b": 13.765, "c": 23.448}, "minus_measured": {"volume": -1.77, "a": -0.075, "b": -0.178, "c": -0.793}, "volume_above_measured_percent": -5.7, "vCPU_hours": 0.44, "longest_run": "Our DFT code, r²SCAN+rVV10 single point (16 atoms, 20 k-points, spin-polarised): 25 s on 4 vCPUs (AMD EPYC)"}, {"method": "HSEsol", "program": "our DFT code", "values": {"volume": 30.28, "a": 5.775, "b": 13.966, "c": 24.031}, "minus_measured": {"volume": -0.59, "a": -0.071, "b": 0.023, "c": -0.21}, "volume_above_measured_percent": -1.9, "vCPU_hours": 3.0, "longest_run": "Our DFT code, HSEsol relaxation (16 atoms, 15 k-points, 5 steps): 7.7 min on 16 vCPUs (AMD EPYC)"}, {"method": "PBE0", "program": "our DFT code", "values": {"volume": 32.19, "a": 5.885, "b": 14.221, "c": 24.613}, "minus_measured": {"volume": 1.32, "a": 0.039, "b": 0.278, "c": 0.372}, "volume_above_measured_percent": 4.3, "vCPU_hours": 0.77, "longest_run": "Our DFT code, r²SCAN single point (16 atoms, 80 k-points): 42 s on 4 vCPUs (AMD EPYC)"}, {"method": "r²SCAN0", "program": "our DFT code", "values": {"volume": 31.67, "a": 5.888, "b": 14.111, "c": 24.394}, "minus_measured": {"volume": 0.8, "a": 0.042, "b": 0.168, "c": 0.153}, "volume_above_measured_percent": 2.6, "vCPU_hours": 0.63, "longest_run": "Our DFT code, r²SCAN0 relaxation (16 atoms, 15 k-points, 4 steps): 50 s on 16 vCPUs (AMD EPYC)"}, {"method": "r²SCANh", "program": "our DFT code", "values": {"volume": 31.66, "a": 5.864, "b": 14.134, "c": 24.444}, "minus_measured": {"volume": 0.79, "a": 0.018, "b": 0.191, "c": 0.203}, "volume_above_measured_percent": 2.5, "vCPU_hours": 0.61, "longest_run": "Our DFT code, r²SCANh relaxation (16 atoms, 15 k-points, 4 steps): 48 s on 16 vCPUs (AMD EPYC)"}]}, "without_a_value": [{"methods": ["OFR2 in VASP"], "why": "Our set-up doesn't run it."}]}